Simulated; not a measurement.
{"formula": "La2Zr2O7", "space_group": "Fd-3m", "property": "formation and cohesive energy", "units": {"formation energy": "eV per atom", "cohesive energy": "eV per atom"}, "notes": ["A measured enthalpy of formation is usually for about 298 K, and from the elements in their standard states. It includes zero-point motion and the heat that the compound and its elements take up from 0 K, which a calculated formation energy leaves out.", "The measured volume is a single paper's, mostly at room temperature, and other papers' can differ from it by 1 or 2%.", "The starting structure is a measured one from the Crystallography Open Database, with 22 atoms in the primitive cell.", "A method without structure_from relaxed the crystal itself. Its time sums all of its runs on this crystal, with any search of magnetic orders. A method with structure_from starts from that ground state, whose runs its time leaves out, and so does one with relaxed_again_from, which then relaxes the crystal by its own method. Runs on elements and free atoms, which many crystals share, are mostly left out too. Machines differ, so like runs' times can differ severalfold. K-points are counted before symmetry."], "measured": [{"quantity": "enthalpy of formation", "value": -3.865, "conditions": "at 298 K, by oxide melt solution calorimetry, taken here to be of the form with space group Fd-3m", "source": "Radha et al., 2009"}, {"quantity": "cohesive energy", "value": 7.45, "conditions": "as an enthalpy, which we made from the first enthalpy of formation above and the elements' measured enthalpies of atomisation at 298 K", "source": "for the elements, Li, A Compendium of Geochemistry, 2000, Table I-2, mostly from the NBS tables of 1982; McBride et al., NASA Glenn Coefficients for Calculating Thermodynamic Properties of Individual Species, 2002; Cox et al., CODATA Key Values for Thermodynamics, 1989", "remark": "Vibrations, and the free atoms' spin–orbit coupling, usually put such a value below the cohesive energy that is calculated without them, most of all with light or with heavy elements."}], "calculated": {"the local density approximation": [{"method": "LDA", "program": "our DFT code", "notes": ["Its PAW files were made for PBE, and in tests two programs' LDA formation energies typically differed by 0.01 eV per atom, and by 0.02 in oxides."], "values": {"formation energy": -3.84}, "minus_measured": {"formation energy": 0.025}, "volume_above_measured_percent": -3.6, "vCPU_hours": 0.034, "longest_run": "Our DFT code, LDA single point with band energies (22 atoms, 3×3×3 k-mesh, bands at 20 k-points): 8 s on 4 vCPUs (AMD EPYC)"}], "GGAs": [{"method": "BLYP", "program": "our DFT code", "values": {"formation energy": -3.665}, "minus_measured": {"formation energy": 0.2}, "volume_above_measured_percent": 5.3, "vCPU_hours": 0.037, "longest_run": "Our DFT code, BLYP single point with band energies (22 atoms, 3×3×3 k-mesh, bands at 20 k-points): 8 s on 4 vCPUs (AMD EPYC)"}, {"method": "PBE", "program": "our DFT code", "values": {"formation energy": -3.493}, "minus_measured": {"formation energy": 0.372}, "volume_above_measured_percent": 2.0, "vCPU_hours": 0.038, "longest_run": "Our DFT code, PBE single point with band energies (22 atoms, 3×3×3 k-mesh, bands at 20 k-points): 8 s on 4 vCPUs (AMD EPYC)"}, {"method": "PBEsol", "program": "our DFT code", "values": {"formation energy": -3.566}, "minus_measured": {"formation energy": 0.299}, "volume_above_measured_percent": -1.3, "vCPU_hours": 0.04, "longest_run": "Our DFT code, PBEsol single point with band energies (22 atoms, 3×3×3 k-mesh, bands at 20 k-points): 9 s on 4 vCPUs (AMD EPYC)"}, {"method": "revPBE", "program": "our DFT code", "values": {"formation energy": -3.336}, "minus_measured": {"formation energy": 0.529}, "volume_above_measured_percent": 3.7, "vCPU_hours": 0.044, "longest_run": "Our DFT code, revPBE single point (22 atoms, 5×5×5 k-mesh): 12 s on 4 vCPUs (AMD EPYC)"}, {"method": "RPBE", "program": "our DFT code", "values": {"formation energy": -3.324}, "minus_measured": {"formation energy": 0.541}, "volume_above_measured_percent": 4.4, "vCPU_hours": 0.04, "longest_run": "Our DFT code, RPBE single point with band energies (22 atoms, 3×3×3 k-mesh, bands at 20 k-points): 9 s on 4 vCPUs (AMD EPYC)"}], "GGAs with dispersion forces": [{"method": "BEEF-vdW", "program": "VASP 6.6.1", "values": {"formation energy": -3.541}, "minus_measured": {"formation energy": 0.324}, "volume_above_measured_percent": 3.1}, {"method": "optB86b-vdW", "program": "VASP 6.6.1", "values": {"formation energy": -3.703}, "minus_measured": {"formation energy": 0.162}, "volume_above_measured_percent": 0.3}, {"method": "optB88-vdW", "program": "VASP 6.6.1", "values": {"formation energy": -3.805}, "minus_measured": {"formation energy": 0.06}, "volume_above_measured_percent": 1.3}, {"method": "PBE+D3", "program": "our DFT code", "values": {"formation energy": -3.558}, "minus_measured": {"formation energy": 0.307}, "volume_above_measured_percent": 0.2, "vCPU_hours": 0.039, "longest_run": "Our DFT code, PBE+D3 single point (22 atoms, 5×5×5 k-mesh): 8 s on 4 vCPUs (AMD EPYC)"}, {"method": "rev-vdW-DF2", "program": "VASP 6.6.1", "values": {"formation energy": -3.694}, "minus_measured": {"formation energy": 0.171}, "volume_above_measured_percent": 0.6}, {"method": "revPBE+D3", "program": "our DFT code", "values": {"formation energy": -3.469}, "minus_measured": {"formation energy": 0.396}, "volume_above_measured_percent": 0.3, "vCPU_hours": 0.041, "longest_run": "Our DFT code, revPBE+D3 single point (22 atoms, 3×3×3 k-mesh, spin-polarised): 8 s on 4 vCPUs (AMD EPYC)"}, {"method": "rVV10", "program": "VASP 6.6.1", "values": {"formation energy": -3.73}, "minus_measured": {"formation energy": 0.135}, "volume_above_measured_percent": 3.4}, {"method": "vdW-DF-cx", "program": "VASP 6.6.1", "values": {"formation energy": -3.635}, "minus_measured": {"formation energy": 0.23}, "volume_above_measured_percent": -0.7}, {"method": "vdW-DF2", "program": "VASP 6.6.1", "values": {"formation energy": -3.892}, "minus_measured": {"formation energy": -0.027}, "volume_above_measured_percent": 7.2}, {"method": "vdW-DF3-opt2", "program": "VASP 6.6.1", "values": {"formation energy": -3.73}, "minus_measured": {"formation energy": 0.135}, "volume_above_measured_percent": 0.2}], "meta-GGAs": [{"method": "LAK", "program": "VASP 6.6.1", "values": {"formation energy": -3.827}, "minus_measured": {"formation energy": 0.038}, "volume_above_measured_percent": 3.5, "notes_on_the_results": {"notes": ["Its formation energy is from double hcp La (space group P6_3/mmc, antiferromagnetic in LAK, unlike the real metal), hcp Zr (space group P6_3/mmc) and O₂ molecules."]}}, {"method": "MS2", "program": "VASP 6.6.1", "values": {"formation energy": -3.607}, "minus_measured": {"formation energy": 0.258}, "volume_above_measured_percent": -0.2}, {"method": "revTPSS", "program": "VASP 6.6.1", "notes": ["In our tests this functional took one or more elements, which it isn't run on, to energies that seem too low by over 0.1 eV per atom. A compound could do the same."], "values": {"formation energy": -3.524}, "minus_measured": {"formation energy": 0.341}, "volume_above_measured_percent": 0.7}, {"method": "r²SCAN", "program": "our DFT code", "values": {"formation energy": -3.801, "cohesive energy": 7.36}, "minus_measured": {"formation energy": 0.064, "cohesive energy": -0.09}, "volume_above_measured_percent": 0.8, "vCPU_hours": 0.053, "longest_run": "Our DFT code, r²SCAN single point with band energies (22 atoms, 3×3×3 k-mesh, bands at 20 k-points): 16 s on 4 vCPUs (Intel Xeon)", "notes_on_the_results": {"notes": ["Its formation energy is from double hcp La (space group P6_3/mmc), ω-Zr (space group P6/mmm, lower in r²SCAN than its usual form) and O₂ molecules."]}}, {"method": "r²SCAN", "program": "VASP 6.6.1", "values": {"formation energy": -3.814, "cohesive energy": 7.35}, "minus_measured": {"formation energy": 0.051, "cohesive energy": -0.1}, "volume_above_measured_percent": 0.7, "notes_on_the_results": {"notes": ["Its formation energy is from double hcp La (space group P6_3/mmc), ω-Zr (space group P6/mmm, lower in r²SCAN than its usual form) and O₂ molecules."]}}, {"method": "r²SCAN+D3", "program": "our DFT code", "values": {"formation energy": -3.834}, "minus_measured": {"formation energy": 0.031}, "volume_above_measured_percent": 0.0, "vCPU_hours": 0.05, "longest_run": "Our DFT code, r²SCAN+D3 single point (22 atoms, 5×5×5 k-mesh): 13 s on 4 vCPUs (AMD EPYC)"}, {"method": "r²SCAN+D4", "program": "our DFT code", "values": {"formation energy": -3.854}, "minus_measured": {"formation energy": 0.011}, "volume_above_measured_percent": 0.2, "vCPU_hours": 0.059, "longest_run": "Our DFT code, r²SCAN+D4 single point with band energies (22 atoms, 3×3×3 k-mesh, bands at 20 k-points): 16 s on 4 vCPUs (AMD EPYC)"}, {"method": "r²SCAN+rVV10", "program": "our DFT code", "values": {"formation energy": -3.853, "cohesive energy": 7.52}, "minus_measured": {"formation energy": 0.012, "cohesive energy": 0.07}, "volume_above_measured_percent": 0.0, "vCPU_hours": 0.056, "longest_run": "Our DFT code, r²SCAN+rVV10 relaxation (22 atoms, 3×3×3 k-mesh, 5 steps): 15 s on 4 vCPUs (Intel Xeon Platinum 8488C)", "notes_on_the_results": {"notes": ["Its formation energy is from double hcp La (space group P6_3/mmc), ω-Zr (space group P6/mmm, lower in r²SCAN+rVV10 than its usual form) and O₂ molecules."]}}, {"method": "SCAN", "program": "VASP 6.6.1", "values": {"formation energy": -3.845}, "minus_measured": {"formation energy": 0.02}, "volume_above_measured_percent": 0.3}], "hybrid functionals": [{"method": "B3LYP", "program": "our DFT code", "values": {"formation energy": -3.853}, "minus_measured": {"formation energy": 0.012}, "volume_above_measured_percent": 2.8, "vCPU_hours": 0.2, "longest_run": "Our DFT code, B3LYP relaxation (22 atoms, 2×2×2 k-mesh, 5 steps): 18 s on 16 vCPUs (AMD EPYC)"}, {"method": "HSE06", "program": "our DFT code", "values": {"formation energy": -3.652}, "minus_measured": {"formation energy": 0.213}, "volume_above_measured_percent": -0.1, "vCPU_hours": 0.2, "longest_run": "Our DFT code, HSE06 relaxation (22 atoms, 2×2×2 k-mesh, 4 steps): 21 s on 16 vCPUs (Intel Xeon)"}, {"method": "HSE06+D3", "program": "our DFT code", "values": {"formation energy": -3.709}, "minus_measured": {"formation energy": 0.156}, "volume_above_measured_percent": -2.3, "vCPU_hours": 0.29, "longest_run": "Our DFT code, HSE06+D3 relaxation (22 atoms, 2×2×2 k-mesh, 5 steps): 25 s on 16 vCPUs (Intel Xeon)"}, {"method": "HSEsol", "program": "our DFT code", "values": {"formation energy": -3.731}, "minus_measured": {"formation energy": 0.134}, "volume_above_measured_percent": -2.2, "vCPU_hours": 0.9, "longest_run": "Our DFT code, HSEsol relaxation (22 atoms, 2×2×2 k-mesh, 5 steps): 2.8 min on 16 vCPUs (AMD EPYC)"}, {"method": "PBE0", "program": "our DFT code", "values": {"formation energy": -3.681}, "minus_measured": {"formation energy": 0.184}, "volume_above_measured_percent": 0.0, "vCPU_hours": 0.22, "longest_run": "Our DFT code, PBE0 relaxation (22 atoms, 2×2×2 k-mesh, 4 steps): 22 s on 16 vCPUs (AMD EPYC)"}, {"method": "r²SCAN0", "program": "our DFT code", "values": {"formation energy": -3.888}, "minus_measured": {"formation energy": -0.023}, "volume_above_measured_percent": -0.4, "vCPU_hours": 0.24, "longest_run": "Our DFT code, r²SCAN0 relaxation (22 atoms, 2×2×2 k-mesh, 4 steps): 29 s on 16 vCPUs (AMD EPYC)"}, {"method": "r²SCANh", "program": "our DFT code", "values": {"formation energy": -3.837}, "minus_measured": {"formation energy": 0.028}, "volume_above_measured_percent": 0.3, "vCPU_hours": 0.2, "longest_run": "Our DFT code, r²SCANh relaxation (22 atoms, 2×2×2 k-mesh, 4 steps): 18 s on 16 vCPUs (AMD EPYC)"}]}, "without_a_value": [{"methods": ["OFR2 in VASP"], "why": "Our set-up doesn't run it."}, {"methods": ["AM05 in VASP"], "why": "It gave no result. The electrons did not reach self-consistency."}]}